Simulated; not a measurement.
{"formula": "Cs5P5Se12", "space_group": "P-4", "property": "cell", "units": {"volume": "Å³ per atom", "a": "Å", "c": "Å"}, "notes": ["The measured volume is a single paper's, mostly at room temperature, and other papers' can differ from it by 1 or 2%.", "A calculated cell leaves out zero-point and thermal expansion, unless its method names them.", "The starting structure is a measured one from the Crystallography Open Database, with 44 atoms in the primitive cell.", "A method without structure_from relaxed the crystal itself. Its time sums all of its runs on this crystal, with any search of magnetic orders. A method with structure_from starts from that ground state, whose runs its time leaves out, and so does one with relaxed_again_from, which then relaxes the crystal by its own method. Runs on elements and free atoms, which many crystals share, are mostly left out too. Machines differ, so like runs' times can differ severalfold. K-points are counted before symmetry."], "measured": [{"quantity": "volume", "value": 33.46, "conditions": "at 292 K", "source": "Chung et al., Chemical Communications, 2007; COD 7102351"}, {"quantity": "a", "value": 13.968, "conditions": "at 292 K", "source": "Chung et al., Chemical Communications, 2007; COD 7102351"}, {"quantity": "c", "value": 7.546, "conditions": "at 292 K", "source": "Chung et al., Chemical Communications, 2007; COD 7102351"}], "calculated": {"the local density approximation": [{"method": "LDA", "program": "our DFT code", "values": {"volume": 30.33, "a": 13.505, "c": 7.316}, "minus_measured": {"volume": -3.13, "a": -0.463, "c": -0.23}, "volume_above_measured_percent": -9.4, "vCPU_hours": 1.7, "longest_run": "Our DFT code, LDA single point (44 atoms, 8 k-points, spin-polarised): 6.5 min on 4 vCPUs (Intel Xeon)"}], "GGAs": [{"method": "AM05", "program": "VASP 6.6.1", "values": {"volume": 35.09, "a": 14.204, "c": 7.652}, "minus_measured": {"volume": 1.63, "a": 0.236, "c": 0.106}, "volume_above_measured_percent": 4.9}, {"method": "BLYP", "program": "our DFT code", "values": {"volume": 40.89, "a": 14.948, "c": 8.051}, "minus_measured": {"volume": 7.43, "a": 0.98, "c": 0.505}, "volume_above_measured_percent": 22.2, "vCPU_hours": 2.1, "longest_run": "Our DFT code, BLYP single point (44 atoms, 8 k-points, spin-polarised): 6.2 min on 4 vCPUs (Intel Xeon)"}, {"method": "PBE", "program": "VASP 6.6.1", "values": {"volume": 36.33, "a": 14.364, "c": 7.748}, "minus_measured": {"volume": 2.87, "a": 0.396, "c": 0.202}, "volume_above_measured_percent": 8.6}, {"method": "PBE", "program": "our DFT code", "values": {"volume": 36.33, "a": 14.364, "c": 7.748}, "minus_measured": {"volume": 2.87, "a": 0.396, "c": 0.202}, "volume_above_measured_percent": 8.6, "vCPU_hours": 1.6, "longest_run": "Our DFT code, PBE single point (44 atoms, 8 k-points, spin-polarised): 6.1 min on 4 vCPUs (Intel Xeon)"}, {"method": "PBEsol", "program": "our DFT code", "values": {"volume": 32.67, "a": 13.874, "c": 7.468}, "minus_measured": {"volume": -0.79, "a": -0.094, "c": -0.078}, "volume_above_measured_percent": -2.4, "vCPU_hours": 1.1, "longest_run": "Our DFT code, PBEsol single point (44 atoms, 8 k-points, spin-polarised): 6.3 min on 4 vCPUs (Intel Xeon)"}, {"method": "PBEsol", "program": "VASP 6.6.1", "values": {"volume": 32.7, "a": 13.875, "c": 7.472}, "minus_measured": {"volume": -0.76, "a": -0.093, "c": -0.074}, "volume_above_measured_percent": -2.3}, {"method": "revPBE", "program": "our DFT code", "values": {"volume": 40.23, "a": 14.817, "c": 8.062}, "minus_measured": {"volume": 6.77, "a": 0.849, "c": 0.516}, "volume_above_measured_percent": 20.2, "vCPU_hours": 2.0, "longest_run": "Our DFT code, revPBE single point (44 atoms, 8 k-points, spin-polarised): 6.5 min on 4 vCPUs (Intel Xeon)"}, {"method": "RPBE", "program": "our DFT code", "values": {"volume": 41.06, "a": 14.905, "c": 8.133}, "minus_measured": {"volume": 7.6, "a": 0.937, "c": 0.587}, "volume_above_measured_percent": 22.7, "vCPU_hours": 2.3, "longest_run": "Our DFT code, RPBE single point (44 atoms, 8 k-points, spin-polarised): 6.3 min on 4 vCPUs (Intel Xeon)"}], "GGAs with dispersion forces": [{"method": "BEEF-vdW", "program": "VASP 6.6.1", "values": {"volume": 36.81, "a": 14.367, "c": 7.847}, "minus_measured": {"volume": 3.35, "a": 0.399, "c": 0.301}, "volume_above_measured_percent": 10.0}, {"method": "optB86b-vdW", "program": "VASP 6.6.1", "values": {"volume": 32.59, "a": 13.792, "c": 7.539}, "minus_measured": {"volume": -0.87, "a": -0.176, "c": -0.007}, "volume_above_measured_percent": -2.6}, {"method": "optB88-vdW", "program": "VASP 6.6.1", "values": {"volume": 33.19, "a": 13.887, "c": 7.574}, "minus_measured": {"volume": -0.27, "a": -0.081, "c": 0.028}, "volume_above_measured_percent": -0.8}, {"method": "PBE+D3", "program": "our DFT code", "values": {"volume": 32.67, "a": 13.812, "c": 7.534}, "minus_measured": {"volume": -0.79, "a": -0.156, "c": -0.012}, "volume_above_measured_percent": -2.4, "vCPU_hours": 1.4, "longest_run": "Our DFT code, PBE+D3 single point (44 atoms, 8 k-points, spin-polarised): 6.4 min on 4 vCPUs (Intel Xeon)"}, {"method": "rev-vdW-DF2", "program": "VASP 6.6.1", "values": {"volume": 32.79, "a": 13.831, "c": 7.542}, "minus_measured": {"volume": -0.67, "a": -0.137, "c": -0.004}, "volume_above_measured_percent": -2.0}, {"method": "revPBE+D3", "program": "our DFT code", "values": {"volume": 32.63, "a": 13.776, "c": 7.566}, "minus_measured": {"volume": -0.83, "a": -0.192, "c": 0.02}, "volume_above_measured_percent": -2.5, "vCPU_hours": 1.7, "longest_run": "Our DFT code, revPBE+D3 single point (44 atoms, 8 k-points, spin-polarised): 6.5 min on 4 vCPUs (Intel Xeon)"}, {"method": "rVV10", "program": "VASP 6.6.1", "values": {"volume": 33.25, "a": 13.905, "c": 7.567}, "minus_measured": {"volume": -0.21, "a": -0.063, "c": 0.021}, "volume_above_measured_percent": -0.6}, {"method": "vdW-DF-cx", "program": "VASP 6.6.1", "values": {"volume": 32.33, "a": 13.766, "c": 7.507}, "minus_measured": {"volume": -1.13, "a": -0.202, "c": -0.039}, "volume_above_measured_percent": -3.4}, {"method": "vdW-DF2", "program": "VASP 6.6.1", "values": {"volume": 36.9, "a": 14.437, "c": 7.79}, "minus_measured": {"volume": 3.44, "a": 0.469, "c": 0.244}, "volume_above_measured_percent": 10.3}, {"method": "vdW-DF3-opt2", "program": "VASP 6.6.1", "values": {"volume": 32.29, "a": 13.754, "c": 7.509}, "minus_measured": {"volume": -1.17, "a": -0.214, "c": -0.037}, "volume_above_measured_percent": -3.5}], "meta-GGAs": [{"method": "LAK", "program": "VASP 6.6.1", "values": {"volume": 35.24, "a": 14.256, "c": 7.631}, "minus_measured": {"volume": 1.78, "a": 0.288, "c": 0.085}, "volume_above_measured_percent": 5.3}, {"method": "MS2", "program": "VASP 6.6.1", "values": {"volume": 35.03, "a": 14.205, "c": 7.638}, "minus_measured": {"volume": 1.57, "a": 0.237, "c": 0.092}, "volume_above_measured_percent": 4.7}, {"method": "revTPSS", "program": "VASP 6.6.1", "values": {"volume": 34.96, "a": 14.192, "c": 7.638}, "minus_measured": {"volume": 1.5, "a": 0.224, "c": 0.092}, "volume_above_measured_percent": 4.5}, {"method": "r²SCAN", "program": "our DFT code", "values": {"volume": 34.85, "a": 14.173, "c": 7.633}, "minus_measured": {"volume": 1.39, "a": 0.205, "c": 0.087}, "volume_above_measured_percent": 4.1, "vCPU_hours": 1.0, "longest_run": "Our DFT code, r²SCAN relaxation (44 atoms, 8 k-points, 7 steps): 72 s on 16 vCPUs (AMD EPYC)"}, {"method": "r²SCAN", "program": "VASP 6.6.1", "values": {"volume": 34.83, "a": 14.172, "c": 7.631}, "minus_measured": {"volume": 1.37, "a": 0.204, "c": 0.085}, "volume_above_measured_percent": 4.1}, {"method": "r²SCAN", "program": "ABINIT 10.8.3", "values": {"volume": 34.99, "a": 14.197, "c": 7.638}, "minus_measured": {"volume": 1.53, "a": 0.229, "c": 0.092}, "volume_above_measured_percent": 4.6}, {"method": "r²SCAN+D3", "program": "our DFT code", "values": {"volume": 33.21, "a": 13.92, "c": 7.542}, "minus_measured": {"volume": -0.25, "a": -0.048, "c": -0.004}, "volume_above_measured_percent": -0.7, "vCPU_hours": 2.4, "longest_run": "Our DFT code, r²SCAN+D3 single point with band energies (44 atoms, 8 k-points, bands at 45 k-points): 4.1 min on 16 vCPUs (Intel Xeon)"}, {"method": "r²SCAN+D4", "program": "our DFT code", "values": {"volume": 33.74, "a": 14.006, "c": 7.569}, "minus_measured": {"volume": 0.28, "a": 0.038, "c": 0.023}, "volume_above_measured_percent": 0.8, "vCPU_hours": 1.5, "longest_run": "Our DFT code, r²SCAN+D4 single point with band energies (44 atoms, 8 k-points, bands at 44 k-points): 1.9 min on 16 vCPUs (Intel Xeon)"}, {"method": "r²SCAN+rVV10", "program": "our DFT code", "values": {"volume": 32.93, "a": 13.877, "c": 7.524}, "minus_measured": {"volume": -0.53, "a": -0.091, "c": -0.022}, "volume_above_measured_percent": -1.6, "vCPU_hours": 1.3, "longest_run": "Our DFT code, r²SCAN+rVV10 single point (44 atoms, 45 k-points): 88 s on 16 vCPUs (Intel Xeon)"}, {"method": "r²SCAN-L", "program": "VASP 6.6.1", "values": {"volume": 34.57, "a": 14.139, "c": 7.607}, "minus_measured": {"volume": 1.11, "a": 0.171, "c": 0.061}, "volume_above_measured_percent": 3.3}, {"method": "SCAN", "program": "VASP 6.6.1", "values": {"volume": 34.36, "a": 14.108, "c": 7.596}, "minus_measured": {"volume": 0.9, "a": 0.14, "c": 0.05}, "volume_above_measured_percent": 2.7}], "hybrid functionals": [{"method": "B3LYP", "program": "our DFT code", "values": {"volume": 39.15, "a": 14.736, "c": 7.932}, "minus_measured": {"volume": 5.69, "a": 0.768, "c": 0.386}, "volume_above_measured_percent": 17.0, "vCPU_hours": 4.2, "longest_run": "Our DFT code, B3LYP relaxation (44 atoms, 4 k-points, 8 steps): 4.7 min on 32 vCPUs (AMD EPYC)"}, {"method": "HSE06", "program": "our DFT code", "values": {"volume": 35.8, "a": 14.302, "c": 7.702}, "minus_measured": {"volume": 2.34, "a": 0.334, "c": 0.156}, "volume_above_measured_percent": 7.0, "vCPU_hours": 4.1, "longest_run": "Our DFT code, HSE06 relaxation (44 atoms, 4 k-points, 9 steps): 3.8 min on 32 vCPUs (AMD EPYC)"}, {"method": "HSE06", "program": "VASP 6.6.1", "values": {"volume": 35.87, "a": 14.253, "c": 7.769}, "minus_measured": {"volume": 2.41, "a": 0.285, "c": 0.223}, "volume_above_measured_percent": 7.2}, {"method": "HSE06+D3", "program": "our DFT code", "values": {"volume": 31.32, "a": 13.62, "c": 7.428}, "minus_measured": {"volume": -2.14, "a": -0.348, "c": -0.118}, "volume_above_measured_percent": -6.4, "vCPU_hours": 4.7, "longest_run": "Our DFT code, HSE06+D3 relaxation (44 atoms, 4 k-points, 7 steps): 2.6 min on 32 vCPUs (AMD EPYC)"}, {"method": "HSEsol", "program": "our DFT code", "values": {"volume": 33.24, "a": 13.969, "c": 7.496}, "minus_measured": {"volume": -0.22, "a": 0.001, "c": -0.05}, "volume_above_measured_percent": -0.6, "vCPU_hours": 80, "longest_run": "Our DFT code, HSEsol relaxation (44 atoms, 4 k-points, 5 steps): 2.3 h on 32 vCPUs (Intel Xeon)"}, {"method": "PBE0", "program": "our DFT code", "values": {"volume": 35.71, "a": 14.294, "c": 7.691}, "minus_measured": {"volume": 2.25, "a": 0.326, "c": 0.145}, "volume_above_measured_percent": 6.7, "vCPU_hours": 4.0, "longest_run": "Our DFT code, PBE0 relaxation (44 atoms, 4 k-points, 9 steps): 3.5 min on 32 vCPUs (AMD EPYC)"}, {"method": "r²SCAN0", "program": "our DFT code", "values": {"volume": 34.7, "a": 14.16, "c": 7.615}, "minus_measured": {"volume": 1.24, "a": 0.192, "c": 0.069}, "volume_above_measured_percent": 3.7, "vCPU_hours": 4.1, "longest_run": "Our DFT code, r²SCAN0 relaxation (44 atoms, 4 k-points, 8 steps): 3.7 min on 32 vCPUs (AMD EPYC)"}, {"method": "r²SCANh", "program": "our DFT code", "values": {"volume": 34.81, "a": 14.174, "c": 7.624}, "minus_measured": {"volume": 1.35, "a": 0.206, "c": 0.078}, "volume_above_measured_percent": 4.0, "vCPU_hours": 3.1, "longest_run": "Our DFT code, r²SCANh relaxation (44 atoms, 4 k-points, 8 steps): 3.0 min on 32 vCPUs (AMD EPYC)"}]}, "without_a_value": [{"methods": ["OFR2 in VASP"], "why": "Our set-up doesn't run it."}]}